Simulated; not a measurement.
{"formula": "HoIr2", "space_group": "Fd-3m", "property": "cell", "units": {"volume": "Å³ per atom", "a": "Å"}, "notes": ["The measured volume is a single paper's, mostly at room temperature, and other papers' can differ from it by 1 or 2%.", "A calculated cell leaves out zero-point and thermal expansion, unless its method names them.", "The starting structure is a measured one from the Crystallography Open Database, with 6 atoms in the primitive cell.", "Our PAW files hold the 4f electrons of Ho in the core, as those of a trivalent ion, so its 4f moments and levels are left out unless a method treats that shell by name.", "A method without structure_from relaxed the crystal itself. Its time sums all of its runs on this crystal, with any search of magnetic orders. A method with structure_from starts from that ground state, whose runs its time leaves out, and so does one with relaxed_again_from, which then relaxes the crystal by its own method. Runs on elements and free atoms, which many crystals share, are mostly left out too. Machines differ, so like runs' times can differ severalfold. K-points are counted before symmetry."], "measured": [{"quantity": "volume", "value": 17.6, "conditions": "at an unlisted temperature", "source": "Felcher and Koehler, Physical Review 131, 1518, 1963; COD 1523599"}, {"quantity": "a", "value": 7.503, "conditions": "at an unlisted temperature", "source": "Felcher and Koehler, Physical Review 131, 1518, 1963; COD 1523599"}], "calculated": {"learned potentials": [{"method": "MACE-MPA-0 (a learned potential that was trained on PBE), at its own relaxed structure and not DFT's", "program": "UPET 0.3.1; MACE 0.3.16; ASE 3.30", "calculation": "a look by learned potentials", "values": {"volume": 18.01}, "minus_measured": {"volume": 0.41}, "vCPU_hours": 0.15, "longest_run": "The learned potentials MACE-MPA-0 and PET-OMat, relaxation in each (24 atoms): 27 s on 4 vCPUs (AMD EPYC)", "time_is_shared_with": ["PET-OMat"]}, {"method": "PET-OMat (a learned potential that was trained on PBE), at its own relaxed structure and not DFT's", "program": "UPET 0.3.1; MACE 0.3.16; ASE 3.30", "calculation": "a look by learned potentials", "values": {"volume": 18.0}, "minus_measured": {"volume": 0.4}, "vCPU_hours": 0.15, "longest_run": "The learned potentials MACE-MPA-0 and PET-OMat, relaxation in each (24 atoms): 27 s on 4 vCPUs (AMD EPYC)", "time_is_shared_with": ["MACE-MPA-0"]}], "the local density approximation": [{"method": "LDA", "program": "our DFT code", "values": {"volume": 16.98, "a": 7.415}, "minus_measured": {"volume": -0.62, "a": -0.088}, "volume_above_measured_percent": -3.5, "vCPU_hours": 0.059, "longest_run": "Our DFT code, LDA relaxation (6 atoms, 7×7×7 k-mesh, 4 steps): 15 s on 4 vCPUs (Intel Xeon)"}], "GGAs": [{"method": "AM05", "program": "VASP 6.6.1", "values": {"volume": 17.26, "a": 7.454}, "minus_measured": {"volume": -0.34, "a": -0.049}, "volume_above_measured_percent": -1.9}, {"method": "BLYP", "program": "our DFT code", "values": {"volume": 18.82, "a": 7.672}, "minus_measured": {"volume": 1.22, "a": 0.169}, "volume_above_measured_percent": 6.9, "vCPU_hours": 0.069, "longest_run": "Our DFT code, BLYP relaxation (6 atoms, 7×7×7 k-mesh, 6 steps): 23 s on 4 vCPUs (Intel Xeon)"}, {"method": "PBE", "program": "VASP 6.6.1", "values": {"volume": 17.99, "a": 7.558}, "minus_measured": {"volume": 0.39, "a": 0.055}, "volume_above_measured_percent": 2.2}, {"method": "PBE", "program": "our DFT code", "values": {"volume": 17.99, "a": 7.558}, "minus_measured": {"volume": 0.39, "a": 0.055}, "volume_above_measured_percent": 2.2, "vCPU_hours": 0.049, "longest_run": "Our DFT code, PBE relaxation (6 atoms, 7×7×7 k-mesh, 5 steps): 14 s on 4 vCPUs (Intel Xeon)"}, {"method": "PBEsol", "program": "our DFT code", "values": {"volume": 17.35, "a": 7.467}, "minus_measured": {"volume": -0.25, "a": -0.036}, "volume_above_measured_percent": -1.4, "vCPU_hours": 0.059, "longest_run": "Our DFT code, PBEsol relaxation (6 atoms, 7×7×7 k-mesh, 5 steps): 15 s on 4 vCPUs (Intel Xeon)"}, {"method": "PBEsol", "program": "VASP 6.6.1", "values": {"volume": 17.35, "a": 7.467}, "minus_measured": {"volume": -0.25, "a": -0.036}, "volume_above_measured_percent": -1.4}, {"method": "revPBE", "program": "our DFT code", "values": {"volume": 18.21, "a": 7.589}, "minus_measured": {"volume": 0.61, "a": 0.086}, "volume_above_measured_percent": 3.5, "vCPU_hours": 0.05, "longest_run": "Our DFT code, revPBE relaxation (6 atoms, 7×7×7 k-mesh, 5 steps): 19 s on 4 vCPUs (Intel Xeon)"}, {"method": "RPBE", "program": "our DFT code", "values": {"volume": 18.31, "a": 7.602}, "minus_measured": {"volume": 0.71, "a": 0.099}, "volume_above_measured_percent": 4.0, "vCPU_hours": 0.059, "longest_run": "Our DFT code, RPBE relaxation (6 atoms, 7×7×7 k-mesh, 5 steps): 20 s on 4 vCPUs (Intel Xeon)"}], "GGAs with dispersion forces": [{"method": "BEEF-vdW", "program": "VASP 6.6.1", "values": {"volume": 18.13, "a": 7.578}, "minus_measured": {"volume": 0.53, "a": 0.075}, "volume_above_measured_percent": 3.0}, {"method": "optB86b-vdW", "program": "VASP 6.6.1", "values": {"volume": 17.66, "a": 7.511}, "minus_measured": {"volume": 0.06, "a": 0.008}, "volume_above_measured_percent": 0.3}, {"method": "optB88-vdW", "program": "VASP 6.6.1", "values": {"volume": 17.97, "a": 7.556}, "minus_measured": {"volume": 0.37, "a": 0.053}, "volume_above_measured_percent": 2.1}, {"method": "PBE+D3", "program": "our DFT code", "values": {"volume": 17.51, "a": 7.49}, "minus_measured": {"volume": -0.09, "a": -0.013}, "volume_above_measured_percent": -0.5, "vCPU_hours": 0.036, "longest_run": "Our DFT code, PBE+D3 relaxation (6 atoms, 7×7×7 k-mesh, 5 steps): 9 s on 4 vCPUs (AMD EPYC)"}, {"method": "rev-vdW-DF2", "program": "VASP 6.6.1", "values": {"volume": 17.69, "a": 7.515}, "minus_measured": {"volume": 0.09, "a": 0.012}, "volume_above_measured_percent": 0.5}, {"method": "revPBE+D3", "program": "our DFT code", "values": {"volume": 17.33, "a": 7.465}, "minus_measured": {"volume": -0.27, "a": -0.038}, "volume_above_measured_percent": -1.5, "vCPU_hours": 0.061, "longest_run": "Our DFT code, revPBE+D3 relaxation (6 atoms, 7×7×7 k-mesh, 5 steps): 20 s on 4 vCPUs (Intel Xeon)"}, {"method": "rVV10", "program": "VASP 6.6.1", "values": {"volume": 18.51, "a": 7.631}, "minus_measured": {"volume": 0.91, "a": 0.128}, "volume_above_measured_percent": 5.2}, {"method": "vdW-DF-cx", "program": "VASP 6.6.1", "values": {"volume": 17.44, "a": 7.48}, "minus_measured": {"volume": -0.16, "a": -0.023}, "volume_above_measured_percent": -0.9}, {"method": "vdW-DF2", "program": "VASP 6.6.1", "values": {"volume": 19.42, "a": 7.753}, "minus_measured": {"volume": 1.82, "a": 0.25}, "volume_above_measured_percent": 10.3}, {"method": "vdW-DF3-opt2", "program": "VASP 6.6.1", "values": {"volume": 17.64, "a": 7.508}, "minus_measured": {"volume": 0.04, "a": 0.005}, "volume_above_measured_percent": 0.2}], "meta-GGAs": [{"method": "LAK", "program": "VASP 6.6.1", "values": {"volume": 18.12, "a": 7.576}, "minus_measured": {"volume": 0.52, "a": 0.073}, "volume_above_measured_percent": 2.9}, {"method": "MS2", "program": "VASP 6.6.1", "values": {"volume": 17.27, "a": 7.457}, "minus_measured": {"volume": -0.33, "a": -0.046}, "volume_above_measured_percent": -1.8}, {"method": "OFR2", "program": "VASP 6.6.1", "values": {"volume": 17.42, "a": 7.478}, "minus_measured": {"volume": -0.18, "a": -0.025}, "volume_above_measured_percent": -1.0}, {"method": "revTPSS", "program": "VASP 6.6.1", "values": {"volume": 17.38, "a": 7.471}, "minus_measured": {"volume": -0.22, "a": -0.032}, "volume_above_measured_percent": -1.3}, {"method": "r²SCAN", "program": "our DFT code", "values": {"volume": 17.63, "a": 7.507}, "minus_measured": {"volume": 0.03, "a": 0.004}, "volume_above_measured_percent": 0.2}, {"method": "r²SCAN", "program": "VASP 6.6.1", "values": {"volume": 17.65, "a": 7.51}, "minus_measured": {"volume": 0.05, "a": 0.007}, "volume_above_measured_percent": 0.3}, {"method": "r²SCAN+D3", "program": "our DFT code", "values": {"volume": 17.42, "a": 7.477}, "minus_measured": {"volume": -0.18, "a": -0.026}, "volume_above_measured_percent": -1.0, "vCPU_hours": 0.081, "longest_run": "Our DFT code, r²SCAN+D3 single point with band energies (6 atoms, 432 k-points, bands at 83 k-points): 13 s on 4 vCPUs (Intel Xeon)"}, {"method": "r²SCAN+D4", "program": "our DFT code", "values": {"volume": 17.49, "a": 7.487}, "minus_measured": {"volume": -0.11, "a": -0.016}, "volume_above_measured_percent": -0.6, "vCPU_hours": 0.077, "longest_run": "Our DFT code, r²SCAN+D4 relaxation (6 atoms, 7×7×7 k-mesh, 5 steps): 12 s on 4 vCPUs (Intel Xeon)"}, {"method": "r²SCAN+rVV10", "program": "our DFT code", "values": {"volume": 17.44, "a": 7.481}, "minus_measured": {"volume": -0.16, "a": -0.022}, "volume_above_measured_percent": -0.9}, {"method": "SCAN", "program": "VASP 6.6.1", "values": {"volume": 17.19, "a": 7.444}, "minus_measured": {"volume": -0.41, "a": -0.059}, "volume_above_measured_percent": -2.3}], "hybrid functionals": [{"method": "B3LYP", "program": "our DFT code", "values": {"volume": 18.25, "a": 7.594}, "minus_measured": {"volume": 0.65, "a": 0.091}, "volume_above_measured_percent": 3.7, "vCPU_hours": 0.98, "longest_run": "Our DFT code, B3LYP relaxation (6 atoms, 5×5×5 k-mesh, 5 steps): 67 s on 16 vCPUs (AMD EPYC)"}, {"method": "HSE06", "program": "our DFT code", "values": {"volume": 17.5, "a": 7.489}, "minus_measured": {"volume": -0.1, "a": -0.014}, "volume_above_measured_percent": -0.5}, {"method": "HSE06+D3", "program": "our DFT code", "values": {"volume": 16.88, "a": 7.399}, "minus_measured": {"volume": -0.72, "a": -0.104}, "volume_above_measured_percent": -4.1, "vCPU_hours": 0.87, "longest_run": "Our DFT code, HSE06+D3 relaxation (6 atoms, 5×5×5 k-mesh, 5 steps): 59 s on 16 vCPUs (AMD EPYC)"}, {"method": "HSEsol", "program": "our DFT code", "values": {"volume": 17.12, "a": 7.434}, "minus_measured": {"volume": -0.48, "a": -0.069}, "volume_above_measured_percent": -2.7, "vCPU_hours": 0.74, "longest_run": "Our DFT code, HSEsol relaxation (6 atoms, 5×5×5 k-mesh, 5 steps): 63 s on 16 vCPUs (AMD EPYC)"}, {"method": "PBE0", "program": "our DFT code", "values": {"volume": 17.52, "a": 7.492}, "minus_measured": {"volume": -0.08, "a": -0.011}, "volume_above_measured_percent": -0.4, "vCPU_hours": 1.1, "longest_run": "Our DFT code, PBE0 relaxation (6 atoms, 5×5×5 k-mesh, 4 steps): 83 s on 16 vCPUs (AMD EPYC)"}, {"method": "r²SCAN0", "program": "our DFT code", "values": {"volume": 17.32, "a": 7.464}, "minus_measured": {"volume": -0.28, "a": -0.039}, "volume_above_measured_percent": -1.6, "vCPU_hours": 1.2, "longest_run": "Our DFT code, r²SCAN0 relaxation (6 atoms, 5×5×5 k-mesh, 5 steps): 1.7 min on 16 vCPUs (AMD EPYC)"}, {"method": "r²SCANh", "program": "our DFT code", "values": {"volume": 17.5, "a": 7.489}, "minus_measured": {"volume": -0.1, "a": -0.014}, "volume_above_measured_percent": -0.5, "vCPU_hours": 1.0, "longest_run": "Our DFT code, r²SCANh single point (6 atoms, 5×5×5 k-mesh, spin-polarised): 64 s on 16 vCPUs (Intel Xeon)"}]}, "without_a_value": [{"methods": ["HSE06 in VASP"], "why": "Our set-up doesn't run it."}, {"methods": ["r²SCAN in ABINIT"], "why": "Our set-up doesn't run it."}, {"methods": ["r²SCAN-L in VASP"], "why": "Our set-up doesn't run it."}]}